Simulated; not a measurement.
{"formula": "LiGaSe2", "space_group": "Pna2_1", "property": "cell", "units": {"volume": "Å³ per atom", "a": "Å", "b": "Å", "c": "Å"}, "notes": ["The measured volume is a single paper's, mostly at room temperature, and other papers' can differ from it by 1 or 2%.", "A calculated cell leaves out zero-point and thermal expansion, unless its method names them.", "The starting structure is a measured one from the Crystallography Open Database, with 16 atoms in the primitive cell.", "A method without structure_from relaxed the crystal itself. Its time sums all of its runs on this crystal, with any search of magnetic orders. A method with structure_from starts from that ground state, whose runs its time leaves out, and so does one with relaxed_again_from, which then relaxes the crystal by its own method. Runs on elements and free atoms, which many crystals share, are mostly left out too. Machines differ, so like runs' times can differ severalfold. K-points are counted before symmetry."], "measured": [{"quantity": "volume", "value": 22.98, "conditions": "at an unlisted temperature", "source": "Isaenko et al., Crystal Research and Technology 38, 379, 2003; COD 1531591"}, {"quantity": "a", "value": 6.832, "conditions": "at an unlisted temperature", "source": "Isaenko et al., Crystal Research and Technology 38, 379, 2003; COD 1531591"}, {"quantity": "b", "value": 8.237, "conditions": "at an unlisted temperature", "source": "Isaenko et al., Crystal Research and Technology 38, 379, 2003; COD 1531591"}, {"quantity": "c", "value": 6.535, "conditions": "at an unlisted temperature", "source": "Isaenko et al., Crystal Research and Technology 38, 379, 2003; COD 1531591"}], "calculated": {"the local density approximation": [{"method": "LDA", "program": "our DFT code", "values": {"volume": 22.15, "a": 6.762, "b": 8.102, "c": 6.469}, "minus_measured": {"volume": -0.83, "a": -0.07, "b": -0.135, "c": -0.066}, "volume_above_measured_percent": -3.6, "vCPU_hours": 0.21, "longest_run": "Our DFT code, LDA single point (16 atoms, 36 k-points, spin-polarised): 44 s on 4 vCPUs (AMD EPYC)"}], "GGAs": [{"method": "AM05", "program": "VASP 6.6.1", "values": {"volume": 23.53, "a": 6.884, "b": 8.295, "c": 6.593}, "minus_measured": {"volume": 0.55, "a": 0.052, "b": 0.058, "c": 0.058}, "volume_above_measured_percent": 2.4}, {"method": "BLYP", "program": "our DFT code", "values": {"volume": 25.38, "a": 7.085, "b": 8.451, "c": 6.783}, "minus_measured": {"volume": 2.4, "a": 0.253, "b": 0.214, "c": 0.248}, "volume_above_measured_percent": 10.4, "vCPU_hours": 0.23, "longest_run": "Our DFT code, BLYP single point (16 atoms, 96 k-points): 46 s on 4 vCPUs (AMD EPYC)"}, {"method": "PBE", "program": "VASP 6.6.1", "values": {"volume": 24.16, "a": 6.958, "b": 8.343, "c": 6.658}, "minus_measured": {"volume": 1.18, "a": 0.126, "b": 0.106, "c": 0.123}, "volume_above_measured_percent": 5.1}, {"method": "PBE", "program": "our DFT code", "values": {"volume": 24.13, "a": 6.958, "b": 8.333, "c": 6.657}, "minus_measured": {"volume": 1.15, "a": 0.126, "b": 0.096, "c": 0.122}, "volume_above_measured_percent": 5.0, "vCPU_hours": 0.21, "longest_run": "Our DFT code, PBE single point (16 atoms, 36 k-points, spin-polarised): 45 s on 4 vCPUs (AMD EPYC)"}, {"method": "PBEsol", "program": "our DFT code", "values": {"volume": 23.09, "a": 6.845, "b": 8.241, "c": 6.549}, "minus_measured": {"volume": 0.11, "a": 0.013, "b": 0.004, "c": 0.014}, "volume_above_measured_percent": 0.5, "vCPU_hours": 0.2, "longest_run": "Our DFT code, PBEsol single point (16 atoms, 36 k-points, spin-polarised): 47 s on 4 vCPUs (AMD EPYC)"}, {"method": "PBEsol", "program": "VASP 6.6.1", "values": {"volume": 23.14, "a": 6.852, "b": 8.237, "c": 6.561}, "minus_measured": {"volume": 0.16, "a": 0.02, "b": 0.0, "c": 0.026}, "volume_above_measured_percent": 0.7}, {"method": "revPBE", "program": "our DFT code", "values": {"volume": 24.99, "a": 7.031, "b": 8.452, "c": 6.729}, "minus_measured": {"volume": 2.01, "a": 0.199, "b": 0.215, "c": 0.194}, "volume_above_measured_percent": 8.7, "vCPU_hours": 0.25, "longest_run": "Our DFT code, revPBE single point (16 atoms, 36 k-points, spin-polarised): 49 s on 4 vCPUs (AMD EPYC)"}, {"method": "RPBE", "program": "our DFT code", "values": {"volume": 25.2, "a": 7.052, "b": 8.468, "c": 6.75}, "minus_measured": {"volume": 2.22, "a": 0.22, "b": 0.231, "c": 0.215}, "volume_above_measured_percent": 9.6, "vCPU_hours": 0.23, "longest_run": "Our DFT code, RPBE single point (16 atoms, 36 k-points, spin-polarised): 49 s on 4 vCPUs (AMD EPYC)"}], "GGAs with dispersion forces": [{"method": "BEEF-vdW", "program": "VASP 6.6.1", "values": {"volume": 24.42, "a": 6.995, "b": 8.338, "c": 6.698}, "minus_measured": {"volume": 1.44, "a": 0.163, "b": 0.101, "c": 0.163}, "volume_above_measured_percent": 6.2}, {"method": "optB86b-vdW", "program": "VASP 6.6.1", "values": {"volume": 23.55, "a": 6.901, "b": 8.261, "c": 6.61}, "minus_measured": {"volume": 0.57, "a": 0.069, "b": 0.024, "c": 0.075}, "volume_above_measured_percent": 2.5}, {"method": "optB88-vdW", "program": "VASP 6.6.1", "values": {"volume": 23.8, "a": 6.933, "b": 8.274, "c": 6.638}, "minus_measured": {"volume": 0.82, "a": 0.101, "b": 0.037, "c": 0.103}, "volume_above_measured_percent": 3.6}, {"method": "PBE+D3", "program": "our DFT code", "values": {"volume": 22.85, "a": 6.843, "b": 8.162, "c": 6.546}, "minus_measured": {"volume": -0.13, "a": 0.011, "b": -0.075, "c": 0.011}, "volume_above_measured_percent": -0.6, "vCPU_hours": 0.22, "longest_run": "Our DFT code, PBE+D3 single point (16 atoms, 120 k-points): 52 s on 4 vCPUs (AMD EPYC)"}, {"method": "rev-vdW-DF2", "program": "VASP 6.6.1", "values": {"volume": 23.6, "a": 6.908, "b": 8.262, "c": 6.617}, "minus_measured": {"volume": 0.62, "a": 0.076, "b": 0.025, "c": 0.082}, "volume_above_measured_percent": 2.7}, {"method": "revPBE+D3", "program": "our DFT code", "values": {"volume": 22.39, "a": 6.797, "b": 8.095, "c": 6.512}, "minus_measured": {"volume": -0.59, "a": -0.035, "b": -0.142, "c": -0.023}, "volume_above_measured_percent": -2.6, "vCPU_hours": 0.26, "longest_run": "Our DFT code, revPBE+D3 single point (16 atoms, 120 k-points): 48 s on 4 vCPUs (AMD EPYC)"}, {"method": "rVV10", "program": "VASP 6.6.1", "values": {"volume": 24.13, "a": 6.971, "b": 8.301, "c": 6.671}, "minus_measured": {"volume": 1.15, "a": 0.139, "b": 0.064, "c": 0.136}, "volume_above_measured_percent": 5.0}, {"method": "vdW-DF-cx", "program": "VASP 6.6.1", "values": {"volume": 23.47, "a": 6.88, "b": 8.274, "c": 6.596}, "minus_measured": {"volume": 0.49, "a": 0.048, "b": 0.037, "c": 0.061}, "volume_above_measured_percent": 2.1}, {"method": "vdW-DF2", "program": "VASP 6.6.1", "values": {"volume": 25.53, "a": 7.122, "b": 8.423, "c": 6.81}, "minus_measured": {"volume": 2.55, "a": 0.29, "b": 0.186, "c": 0.275}, "volume_above_measured_percent": 11.1}, {"method": "vdW-DF3-opt2", "program": "VASP 6.6.1", "values": {"volume": 23.42, "a": 6.892, "b": 8.236, "c": 6.601}, "minus_measured": {"volume": 0.44, "a": 0.06, "b": -0.001, "c": 0.066}, "volume_above_measured_percent": 1.9}], "meta-GGAs": [{"method": "LAK", "program": "VASP 6.6.1", "values": {"volume": 24.26, "a": 6.96, "b": 8.348, "c": 6.681}, "minus_measured": {"volume": 1.28, "a": 0.128, "b": 0.111, "c": 0.146}, "volume_above_measured_percent": 5.6}, {"method": "MS2", "program": "VASP 6.6.1", "values": {"volume": 23.27, "a": 6.874, "b": 8.234, "c": 6.576}, "minus_measured": {"volume": 0.29, "a": 0.042, "b": -0.003, "c": 0.041}, "volume_above_measured_percent": 1.2}, {"method": "r²SCAN", "program": "our DFT code", "values": {"volume": 23.45, "a": 6.878, "b": 8.278, "c": 6.591}, "minus_measured": {"volume": 0.47, "a": 0.046, "b": 0.041, "c": 0.056}, "volume_above_measured_percent": 2.0, "vCPU_hours": 0.25, "longest_run": "Our DFT code, r²SCAN single point (16 atoms, 36 k-points, spin-polarised): 62 s on 4 vCPUs (AMD EPYC)"}, {"method": "r²SCAN", "program": "VASP 6.6.1", "values": {"volume": 23.47, "a": 6.883, "b": 8.274, "c": 6.594}, "minus_measured": {"volume": 0.49, "a": 0.051, "b": 0.037, "c": 0.059}, "volume_above_measured_percent": 2.1}, {"method": "r²SCAN+D3", "program": "our DFT code", "values": {"volume": 22.92, "a": 6.83, "b": 8.206, "c": 6.542}, "minus_measured": {"volume": -0.06, "a": -0.002, "b": -0.031, "c": 0.007}, "volume_above_measured_percent": -0.3, "vCPU_hours": 0.25, "longest_run": "Our DFT code, r²SCAN+D3 single point (16 atoms, 36 k-points, spin-polarised): 62 s on 4 vCPUs (AMD EPYC)"}, {"method": "r²SCAN+D4", "program": "our DFT code", "values": {"volume": 23.08, "a": 6.846, "b": 8.227, "c": 6.557}, "minus_measured": {"volume": 0.1, "a": 0.014, "b": -0.01, "c": 0.022}, "volume_above_measured_percent": 0.4, "vCPU_hours": 0.26, "longest_run": "Our DFT code, r²SCAN+D4 single point (16 atoms, 36 k-points, spin-polarised): 55 s on 4 vCPUs (AMD EPYC)"}, {"method": "r²SCAN+rVV10", "program": "our DFT code", "values": {"volume": 23.06, "a": 6.841, "b": 8.227, "c": 6.555}, "minus_measured": {"volume": 0.08, "a": 0.009, "b": -0.01, "c": 0.02}, "volume_above_measured_percent": 0.3, "vCPU_hours": 0.15, "longest_run": "Our DFT code, r²SCAN+rVV10 single point (16 atoms, 36 k-points, spin-polarised): 38 s on 4 vCPUs (Intel Xeon 6975P-C)"}, {"method": "SCAN", "program": "VASP 6.6.1", "values": {"volume": 23.3, "a": 6.867, "b": 8.242, "c": 6.586}, "minus_measured": {"volume": 0.32, "a": 0.035, "b": 0.005, "c": 0.051}, "volume_above_measured_percent": 1.4}], "hybrid functionals": [{"method": "B3LYP", "program": "our DFT code", "values": {"volume": 24.46, "a": 6.992, "b": 8.361, "c": 6.695}, "minus_measured": {"volume": 1.48, "a": 0.16, "b": 0.124, "c": 0.16}, "volume_above_measured_percent": 6.4, "vCPU_hours": 1.0, "longest_run": "Our DFT code, B3LYP relaxation (16 atoms, 3×3×3 k-mesh, 5 steps): 80 s on 16 vCPUs (AMD EPYC)"}, {"method": "HSE06", "program": "our DFT code", "values": {"volume": 23.49, "a": 6.887, "b": 8.281, "c": 6.59}, "minus_measured": {"volume": 0.51, "a": 0.055, "b": 0.044, "c": 0.055}, "volume_above_measured_percent": 2.2, "vCPU_hours": 0.8, "longest_run": "Our DFT code, r²SCAN single point (16 atoms, 36 k-points, spin-polarised): 62 s on 4 vCPUs (AMD EPYC)"}, {"method": "HSE06", "program": "VASP 6.6.1", "values": {"volume": 23.52, "a": 6.898, "b": 8.269, "c": 6.597}, "minus_measured": {"volume": 0.54, "a": 0.066, "b": 0.032, "c": 0.062}, "volume_above_measured_percent": 2.3}, {"method": "HSE06+D3", "program": "our DFT code", "values": {"volume": 22.15, "a": 6.766, "b": 8.085, "c": 6.478}, "minus_measured": {"volume": -0.83, "a": -0.066, "b": -0.152, "c": -0.057}, "volume_above_measured_percent": -3.6, "vCPU_hours": 0.66, "longest_run": "Our DFT code, HSE06+D3 relaxation (16 atoms, 3×3×3 k-mesh, 5 steps): 55 s on 16 vCPUs (AMD EPYC)"}, {"method": "HSEsol", "program": "our DFT code", "values": {"volume": 22.83, "a": 6.815, "b": 8.215, "c": 6.523}, "minus_measured": {"volume": -0.15, "a": -0.017, "b": -0.022, "c": -0.012}, "volume_above_measured_percent": -0.7, "vCPU_hours": 1.7, "longest_run": "Our DFT code, HSEsol relaxation (16 atoms, 3×3×3 k-mesh, 3 steps): 3.5 min on 16 vCPUs (AMD EPYC)"}, {"method": "PBE0", "program": "our DFT code", "values": {"volume": 23.47, "a": 6.884, "b": 8.279, "c": 6.588}, "minus_measured": {"volume": 0.49, "a": 0.052, "b": 0.042, "c": 0.053}, "volume_above_measured_percent": 2.1, "vCPU_hours": 0.8, "longest_run": "Our DFT code, r²SCAN single point (16 atoms, 36 k-points, spin-polarised): 62 s on 4 vCPUs (AMD EPYC)"}, {"method": "r²SCAN0", "program": "our DFT code", "values": {"volume": 23.14, "a": 6.846, "b": 8.247, "c": 6.557}, "minus_measured": {"volume": 0.16, "a": 0.014, "b": 0.01, "c": 0.022}, "volume_above_measured_percent": 0.7, "vCPU_hours": 1.1, "longest_run": "Our DFT code, r²SCAN0 relaxation (16 atoms, 3×3×3 k-mesh, 5 steps): 89 s on 16 vCPUs (AMD EPYC)"}, {"method": "r²SCANh", "program": "our DFT code", "values": {"volume": 23.35, "a": 6.865, "b": 8.268, "c": 6.581}, "minus_measured": {"volume": 0.37, "a": 0.033, "b": 0.031, "c": 0.046}, "volume_above_measured_percent": 1.6, "vCPU_hours": 0.81, "longest_run": "Our DFT code, r²SCAN single point (16 atoms, 36 k-points, spin-polarised): 62 s on 4 vCPUs (AMD EPYC)"}]}, "without_a_value": [{"methods": ["r²SCAN in ABINIT"], "why": "It gave no result. The electrons did not reach self-consistency."}, {"methods": ["revTPSS in VASP"], "why": "Our set-up doesn't run it."}, {"methods": ["r²SCAN-L in VASP"], "why": "Our set-up doesn't run it."}, {"methods": ["OFR2 in VASP"], "why": "Our set-up doesn't run it."}]}